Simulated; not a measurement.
{"formula": "AlCl3", "space_group": "C2/m", "property": "cell", "units": {"volume": "Å³ per atom", "a": "Å", "b": "Å", "c": "Å", "β": "degrees"}, "notes": ["The measured volume is a single paper's, mostly at room temperature, and other papers' can differ from it by 1 or 2%.", "A calculated cell leaves out zero-point and thermal expansion, unless its method names them.", "The starting structure is a measured one from the Crystallography Open Database, with 8 atoms in the primitive cell.", "The measured cell has been carried to the calculated one's setting, which needn't be its paper's.", "A method without structure_from relaxed the crystal itself. Its time sums all of its runs on this crystal, with any search of magnetic orders. A method with structure_from starts from that ground state, whose runs its time leaves out, and so does one with relaxed_again_from, which then relaxes the crystal by its own method. Runs on elements and free atoms, which many crystals share, are mostly left out too. Machines differ, so like runs' times can differ severalfold. K-points are counted before symmetry."], "caution": "Some of these results are doubtful; see the notes after them.", "measured": [{"quantity": "volume", "value": 22.09, "conditions": "at an unlisted temperature", "source": "Zhurnal Neorganicheskoi Khimii 37, 266, 1992; COD 1535669"}, {"quantity": "a", "value": 5.914, "conditions": "at an unlisted temperature", "source": "Zhurnal Neorganicheskoi Khimii 37, 266, 1992; COD 1535669"}, {"quantity": "b", "value": 10.234, "conditions": "at an unlisted temperature", "source": "Zhurnal Neorganicheskoi Khimii 37, 266, 1992; COD 1535669"}, {"quantity": "c", "value": 6.148, "conditions": "at an unlisted temperature", "source": "Zhurnal Neorganicheskoi Khimii 37, 266, 1992; COD 1535669"}, {"quantity": "β", "value": 108.25, "conditions": "at an unlisted temperature", "source": "Zhurnal Neorganicheskoi Khimii 37, 266, 1992; COD 1535669"}], "calculated": {"learned potentials": [{"method": "MACE-MPA-0 (a learned potential that was trained on PBE), at its own relaxed structure and not DFT's", "program": "UPET 0.3.1; MACE 0.3.16; ASE 3.30", "calculation": "a look by learned potentials", "notes": ["If its parts are held together only weakly, the volume can be far off, since the energy then changes little with the gaps between them and no potential has dispersion."], "values": {"volume": 25.56}, "minus_measured": {"volume": 3.47}, "vCPU_hours": 0.31, "longest_run": "The learned potentials MACE-MPA-0, PET-MAD, PET-OMat and PET-OMATPES, relaxation in each (40 atoms): 68 s on 4 vCPUs (AMD EPYC)", "time_is_shared_with": ["PET-MAD", "PET-OMATPES"]}, {"method": "PET-MAD (a learned potential that was trained on r²SCAN), at its own relaxed structure and not DFT's", "program": "UPET 0.3.1; MACE 0.3.16; ASE 3.30", "calculation": "a look by learned potentials", "notes": ["If its parts are held together only weakly, the volume can be far off, since the energy then changes little with the gaps between them and no potential has dispersion."], "values": {"volume": 23.16}, "minus_measured": {"volume": 1.07}, "vCPU_hours": 0.31, "longest_run": "The learned potentials MACE-MPA-0, PET-MAD, PET-OMat and PET-OMATPES, relaxation in each (40 atoms): 68 s on 4 vCPUs (AMD EPYC)", "time_is_shared_with": ["PET-OMATPES", "MACE-MPA-0"]}, {"method": "PET-OMATPES (a learned potential that was trained on r²SCAN), at its own relaxed structure and not DFT's", "program": "UPET 0.3.1; MACE 0.3.16; ASE 3.30", "calculation": "a look by learned potentials", "notes": ["If its parts are held together only weakly, the volume can be far off, since the energy then changes little with the gaps between them and no potential has dispersion."], "values": {"volume": 23.32}, "minus_measured": {"volume": 1.23}, "vCPU_hours": 0.31, "longest_run": "The learned potentials MACE-MPA-0, PET-MAD, PET-OMat and PET-OMATPES, relaxation in each (40 atoms): 68 s on 4 vCPUs (AMD EPYC)", "time_is_shared_with": ["PET-MAD", "MACE-MPA-0"]}], "the local density approximation": [{"method": "LDA", "program": "our DFT code", "values": {"volume": 21.0, "a": 5.845, "b": 10.117, "c": 5.988, "β": 108.41}, "minus_measured": {"volume": -1.09, "a": -0.069, "b": -0.117, "c": -0.16, "β": 0.16}, "volume_above_measured_percent": -4.9, "vCPU_hours": 0.038, "longest_run": "Our DFT code, LDA relaxation (8 atoms, 60 k-points, 7 steps): 6 s on 4 vCPUs (AMD EPYC)"}], "GGAs": [{"method": "BLYP", "program": "our DFT code", "caution": "Some of these results are doubtful; see the notes after them.", "values": {"volume": 43.08}, "minus_measured": {"volume": 20.99}, "volume_above_measured_percent": 95.0, "vCPU_hours": 0.076, "longest_run": "Our DFT code, BLYP relaxation (8 atoms, 60 k-points, 29 steps): 28 s on 4 vCPUs (AMD EPYC)"}, {"method": "PBE", "program": "VASP 6.6.1", "caution": "Some of these results are doubtful; see the notes after them.", "values": {"volume": 26.7, "a": 6.027, "b": 10.437, "c": 7.055, "β": 105.71}, "minus_measured": {"volume": 4.61, "a": 0.113, "b": 0.203, "c": 0.907, "β": -2.54}, "volume_above_measured_percent": 20.9}, {"method": "PBE", "program": "our DFT code", "caution": "Some of these results are doubtful; see the notes after them.", "values": {"volume": 26.81, "a": 6.029, "b": 10.442, "c": 7.066, "β": 105.35}, "minus_measured": {"volume": 4.72, "a": 0.115, "b": 0.208, "c": 0.918, "β": -2.9}, "volume_above_measured_percent": 21.4, "vCPU_hours": 0.052, "longest_run": "Our DFT code, PBE relaxation (8 atoms, 60 k-points, 11 steps): 8 s on 4 vCPUs (AMD EPYC)"}, {"method": "PBEsol", "program": "our DFT code", "values": {"volume": 24.19, "a": 5.934, "b": 10.276, "c": 6.621, "β": 106.49}, "minus_measured": {"volume": 2.1, "a": 0.02, "b": 0.042, "c": 0.473, "β": -1.76}, "volume_above_measured_percent": 9.5, "vCPU_hours": 0.043, "longest_run": "Our DFT code, PBEsol relaxation (8 atoms, 60 k-points, 9 steps): 7 s on 4 vCPUs (AMD EPYC)"}, {"method": "PBEsol", "program": "VASP 6.6.1", "values": {"volume": 24.19, "a": 5.934, "b": 10.276, "c": 6.621, "β": 106.53}, "minus_measured": {"volume": 2.1, "a": 0.02, "b": 0.042, "c": 0.473, "β": -1.72}, "volume_above_measured_percent": 9.5}, {"method": "revPBE", "program": "our DFT code", "caution": "Some of these results are doubtful; see the notes after them.", "values": {"volume": 32.18, "a": 6.109, "b": 10.581, "c": 8.192, "β": 103.51}, "minus_measured": {"volume": 10.09, "a": 0.195, "b": 0.347, "c": 2.044, "β": -4.74}, "volume_above_measured_percent": 45.7, "vCPU_hours": 0.05, "longest_run": "Our DFT code, revPBE relaxation (8 atoms, 60 k-points, 14 steps): 12 s on 4 vCPUs (AMD EPYC)"}, {"method": "RPBE", "program": "our DFT code", "caution": "Some of these results are doubtful; see the notes after them.", "values": {"volume": 29.4, "a": 6.127, "b": 10.611, "c": 7.49, "β": 104.92}, "minus_measured": {"volume": 7.31, "a": 0.213, "b": 0.377, "c": 1.342, "β": -3.33}, "volume_above_measured_percent": 33.1, "vCPU_hours": 0.051, "longest_run": "Our DFT code, RPBE relaxation (8 atoms, 60 k-points, 12 steps): 10 s on 4 vCPUs (AMD EPYC)"}], "GGAs with dispersion forces": [{"method": "BEEF-vdW", "program": "VASP 6.6.1", "values": {"volume": 24.09, "a": 6.039, "b": 10.452, "c": 6.422, "β": 108.01}, "minus_measured": {"volume": 2.0, "a": 0.125, "b": 0.218, "c": 0.274, "β": -0.24}, "volume_above_measured_percent": 9.1}, {"method": "optB86b-vdW", "program": "VASP 6.6.1", "values": {"volume": 22.17, "a": 5.94, "b": 10.281, "c": 6.122, "β": 108.45}, "minus_measured": {"volume": 0.08, "a": 0.026, "b": 0.047, "c": -0.026, "β": 0.2}, "volume_above_measured_percent": 0.4}, {"method": "optB88-vdW", "program": "VASP 6.6.1", "values": {"volume": 22.29, "a": 5.96, "b": 10.315, "c": 6.118, "β": 108.55}, "minus_measured": {"volume": 0.2, "a": 0.046, "b": 0.081, "c": -0.03, "β": 0.3}, "volume_above_measured_percent": 0.9}, {"method": "PBE+D3", "program": "our DFT code", "values": {"volume": 22.47, "a": 5.942, "b": 10.285, "c": 6.194, "β": 108.18}, "minus_measured": {"volume": 0.38, "a": 0.028, "b": 0.051, "c": 0.046, "β": -0.07}, "volume_above_measured_percent": 1.8, "vCPU_hours": 0.036, "longest_run": "Our DFT code, PBE+D3 single point with band energies (8 atoms, 60 k-points, bands at 115 k-points): 6 s on 4 vCPUs (AMD EPYC)"}, {"method": "rev-vdW-DF2", "program": "VASP 6.6.1", "values": {"volume": 22.24, "a": 5.946, "b": 10.291, "c": 6.129, "β": 108.42}, "minus_measured": {"volume": 0.15, "a": 0.032, "b": 0.057, "c": -0.019, "β": 0.17}, "volume_above_measured_percent": 0.7}, {"method": "revPBE+D3", "program": "our DFT code", "values": {"volume": 21.99, "a": 5.921, "b": 10.25, "c": 6.112, "β": 108.44}, "minus_measured": {"volume": -0.1, "a": 0.007, "b": 0.016, "c": -0.036, "β": 0.19}, "volume_above_measured_percent": -0.4, "vCPU_hours": 0.051, "longest_run": "Our DFT code, revPBE+D3 relaxation (8 atoms, 240 k-points, 2 steps): 7 s on 16 vCPUs (AMD EPYC)"}, {"method": "rVV10", "program": "VASP 6.6.1", "values": {"volume": 22.39, "a": 5.985, "b": 10.356, "c": 6.101, "β": 108.65}, "minus_measured": {"volume": 0.3, "a": 0.071, "b": 0.122, "c": -0.047, "β": 0.4}, "volume_above_measured_percent": 1.4}, {"method": "vdW-DF-cx", "program": "VASP 6.6.1", "values": {"volume": 22.56, "a": 5.937, "b": 10.279, "c": 6.222, "β": 108.09}, "minus_measured": {"volume": 0.47, "a": 0.023, "b": 0.045, "c": 0.074, "β": -0.16}, "volume_above_measured_percent": 2.1}, {"method": "vdW-DF2", "program": "VASP 6.6.1", "values": {"volume": 23.74, "a": 6.089, "b": 10.533, "c": 6.249, "β": 108.57}, "minus_measured": {"volume": 1.65, "a": 0.175, "b": 0.299, "c": 0.101, "β": 0.32}, "volume_above_measured_percent": 7.5}, {"method": "vdW-DF3-opt2", "program": "VASP 6.6.1", "values": {"volume": 21.9, "a": 5.927, "b": 10.259, "c": 6.078, "β": 108.53}, "minus_measured": {"volume": -0.19, "a": 0.013, "b": 0.025, "c": -0.07, "β": 0.28}, "volume_above_measured_percent": -0.8}], "meta-GGAs": [{"method": "LAK", "program": "VASP 6.6.1", "values": {"volume": 22.45, "a": 5.964, "b": 10.321, "c": 6.148, "β": 108.34}, "minus_measured": {"volume": 0.36, "a": 0.05, "b": 0.087, "c": 0.0, "β": 0.09}, "volume_above_measured_percent": 1.7}, {"method": "MS2", "program": "VASP 6.6.1", "values": {"volume": 24.15, "a": 5.958, "b": 10.318, "c": 6.569, "β": 106.9}, "minus_measured": {"volume": 2.06, "a": 0.044, "b": 0.084, "c": 0.421, "β": -1.35}, "volume_above_measured_percent": 9.4}, {"method": "revTPSS", "program": "VASP 6.6.1", "caution": "Some of these results are doubtful; see the notes after them.", "values": {"volume": 28.53, "a": 5.986, "b": 10.367, "c": 7.599, "β": 104.48}, "minus_measured": {"volume": 6.44, "a": 0.072, "b": 0.133, "c": 1.451, "β": -3.77}, "volume_above_measured_percent": 29.2}, {"method": "r²SCAN", "program": "our DFT code", "values": {"volume": 23.37, "a": 5.964, "b": 10.325, "c": 6.371, "β": 107.58}, "minus_measured": {"volume": 1.28, "a": 0.05, "b": 0.091, "c": 0.223, "β": -0.67}, "volume_above_measured_percent": 5.8, "vCPU_hours": 0.062, "longest_run": "Our DFT code, r²SCAN relaxation (8 atoms, 60 k-points, 8 steps): 8 s on 4 vCPUs (AMD EPYC)"}, {"method": "r²SCAN", "program": "VASP 6.6.1", "values": {"volume": 23.3, "a": 5.958, "b": 10.315, "c": 6.363, "β": 107.57}, "minus_measured": {"volume": 1.21, "a": 0.044, "b": 0.081, "c": 0.215, "β": -0.68}, "volume_above_measured_percent": 5.5}, {"method": "r²SCAN", "program": "ABINIT 10.8.3", "values": {"volume": 23.45, "a": 5.972, "b": 10.331, "c": 6.37, "β": 107.29}, "minus_measured": {"volume": 1.36, "a": 0.058, "b": 0.097, "c": 0.222, "β": -0.96}, "volume_above_measured_percent": 6.2}, {"method": "r²SCAN+D3", "program": "our DFT code", "values": {"volume": 22.18, "a": 5.927, "b": 10.259, "c": 6.146, "β": 108.28}, "minus_measured": {"volume": 0.09, "a": 0.013, "b": 0.025, "c": -0.002, "β": 0.03}, "volume_above_measured_percent": 0.4, "vCPU_hours": 0.048, "longest_run": "Our DFT code, r²SCAN+D3 relaxation (8 atoms, 60 k-points, 7 steps): 7 s on 4 vCPUs (AMD EPYC)"}, {"method": "r²SCAN+D4", "program": "our DFT code", "values": {"volume": 22.37, "a": 5.935, "b": 10.273, "c": 6.181, "β": 108.19}, "minus_measured": {"volume": 0.28, "a": 0.021, "b": 0.039, "c": 0.033, "β": -0.06}, "volume_above_measured_percent": 1.3, "vCPU_hours": 0.048, "longest_run": "Our DFT code, r²SCAN+D4 relaxation (8 atoms, 60 k-points, 8 steps): 8 s on 4 vCPUs (AMD EPYC)"}, {"method": "r²SCAN+rVV10", "program": "our DFT code", "values": {"volume": 22.05, "a": 5.924, "b": 10.254, "c": 6.12, "β": 108.36}, "minus_measured": {"volume": -0.04, "a": 0.01, "b": 0.02, "c": -0.028, "β": 0.11}, "volume_above_measured_percent": -0.1, "vCPU_hours": 0.067, "longest_run": "Our DFT code, r²SCAN+rVV10 relaxation (8 atoms, 60 k-points, 7 steps): 19 s on 4 vCPUs (Intel Xeon Platinum 8488C)"}, {"method": "r²SCAN-L", "program": "VASP 6.6.1", "values": {"volume": 22.82, "a": 5.939, "b": 10.281, "c": 6.281, "β": 107.78}, "minus_measured": {"volume": 0.73, "a": 0.025, "b": 0.047, "c": 0.133, "β": -0.47}, "volume_above_measured_percent": 3.3}, {"method": "SCAN", "program": "VASP 6.6.1", "values": {"volume": 22.96, "a": 5.946, "b": 10.298, "c": 6.301, "β": 107.79}, "minus_measured": {"volume": 0.87, "a": 0.032, "b": 0.064, "c": 0.153, "β": -0.46}, "volume_above_measured_percent": 4.0}], "hybrid functionals": [{"method": "B3LYP", "program": "our DFT code", "caution": "Some of these results are doubtful; see the notes after them.", "values": {"volume": 39.08}, "minus_measured": {"volume": 16.99}, "volume_above_measured_percent": 77.0, "vCPU_hours": 0.75, "longest_run": "Our DFT code, B3LYP relaxation (8 atoms, 3×3×3 k-mesh, 21 steps): 2.2 min on 16 vCPUs (Intel Xeon)"}, {"method": "HSE06", "program": "our DFT code", "values": {"volume": 26.01, "a": 5.975, "b": 10.349, "c": 6.994, "β": 105.75}, "minus_measured": {"volume": 3.92, "a": 0.061, "b": 0.115, "c": 0.846, "β": -2.5}, "volume_above_measured_percent": 17.8, "vCPU_hours": 0.24, "longest_run": "Our DFT code, HSE06 relaxation (8 atoms, 3×3×3 k-mesh, 7 steps): 19 s on 16 vCPUs (AMD EPYC)"}, {"method": "HSE06", "program": "VASP 6.6.1", "values": {"volume": 26.54, "a": 5.972, "b": 10.342, "c": 7.157, "β": 106.07}, "minus_measured": {"volume": 4.45, "a": 0.058, "b": 0.108, "c": 1.009, "β": -2.18}, "volume_above_measured_percent": 20.2}, {"method": "HSE06+D3", "program": "our DFT code", "values": {"volume": 21.7, "a": 5.89, "b": 10.192, "c": 6.094, "β": 108.37}, "minus_measured": {"volume": -0.39, "a": -0.024, "b": -0.042, "c": -0.054, "β": 0.12}, "volume_above_measured_percent": -1.7, "vCPU_hours": 0.17, "longest_run": "Our DFT code, r²SCAN+rVV10 relaxation (8 atoms, 60 k-points, 7 steps): 19 s on 4 vCPUs (Intel Xeon Platinum 8488C)"}, {"method": "HSEsol", "program": "our DFT code", "values": {"volume": 23.88, "a": 5.912, "b": 10.239, "c": 6.592, "β": 106.73}, "minus_measured": {"volume": 1.79, "a": -0.002, "b": 0.005, "c": 0.444, "β": -1.52}, "volume_above_measured_percent": 8.1, "vCPU_hours": 0.59, "longest_run": "Our DFT code, HSEsol relaxation (8 atoms, 3×3×3 k-mesh, 7 steps): 73 s on 16 vCPUs (AMD EPYC)"}, {"method": "PBE0", "program": "our DFT code", "values": {"volume": 26.0, "a": 5.973, "b": 10.345, "c": 6.995, "β": 105.7}, "minus_measured": {"volume": 3.91, "a": 0.059, "b": 0.111, "c": 0.847, "β": -2.55}, "volume_above_measured_percent": 17.7, "vCPU_hours": 0.28, "longest_run": "Our DFT code, PBE0 single point with band energies (8 atoms, 30 k-points, bands at 5 k-points): 23 s on 16 vCPUs (Intel Xeon)"}, {"method": "r²SCAN0", "program": "our DFT code", "values": {"volume": 23.21, "a": 5.937, "b": 10.28, "c": 6.377, "β": 107.46}, "minus_measured": {"volume": 1.12, "a": 0.023, "b": 0.046, "c": 0.229, "β": -0.79}, "volume_above_measured_percent": 5.1, "vCPU_hours": 0.22, "longest_run": "Our DFT code, r²SCAN0 single point with band energies (8 atoms, 30 k-points, bands at 6 k-points): 22 s on 16 vCPUs (Intel Xeon)"}, {"method": "r²SCANh", "program": "our DFT code", "values": {"volume": 23.3, "a": 5.954, "b": 10.308, "c": 6.372, "β": 107.55}, "minus_measured": {"volume": 1.21, "a": 0.04, "b": 0.074, "c": 0.224, "β": -0.7}, "volume_above_measured_percent": 5.5, "vCPU_hours": 0.21, "longest_run": "Our DFT code, r²SCANh relaxation (8 atoms, 3×3×3 k-mesh, 4 steps): 19 s on 16 vCPUs (Intel Xeon)"}]}, "without_a_value": [{"methods": ["AM05 in VASP"], "why": "It gave no result. The electrons did not reach self-consistency."}, {"methods": ["OFR2 in VASP"], "why": "Our set-up doesn't run it."}], "notes_on_the_results": {"notes_on_several_methods": [{"methods": ["BLYP", "revPBE", "revTPSS", "B3LYP"], "note": "Its relaxation moved far from the starting structure, so its bonding may differ from the real crystal's."}, {"methods": ["BLYP", "PBE", "revPBE", "RPBE", "revTPSS", "B3LYP", "HSE06 in VASP 6.6.1"], "note": "Its layers, chains or molecules are all but unbound in this functional, so its volume probably depends on where the relaxation stopped."}]}}